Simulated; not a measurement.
{"formula": "Ce2O3", "space_group": "P-3m1", "property": "effective moment of the f ion", "units": {"effective moment of the f ion": "μB"}, "notes": ["The starting structure is a calculated one from the Materials Project, with 5 atoms in the primitive cell.", "A structure of 1926 has it in P321. This is the accepted one, in P-3m1.", "The ground states with a U are in r²SCAN+U (U = 1 eV on Ce).", "Each ground state has the lowest of a few collinear magnetic orders, which needn't be the real crystal's.", "A method without structure_from relaxed the crystal itself. Its time sums all of its runs on this crystal, with any search of magnetic orders. A method with structure_from starts from that ground state, whose runs its time leaves out, and so does one with relaxed_again_from, which then relaxes the crystal by its own method. Runs on elements and free atoms, which many crystals share, are mostly left out too. Machines differ, so like runs' times can differ severalfold. K-points are counted before symmetry."], "measured": [{"quantity": "effective moment of the f ion", "value": 2.4, "conditions": "fitted from 100 to 400 K, from a Curie–Weiss fit, on a polycrystal", "source": "Cote et al., arXiv:2303.11878, 2023"}], "calculated": {"other methods": [{"method": "the free ion's multiplets, at 300 K", "program": "Elk 10.2.4; Quantum ESPRESSO 7.5 for the free ion's tabulated level and orbital", "structure_from": "r²SCAN+U", "calculation": "the Hubbard-I limit", "magnetic_order_of_its_ground_state": "antiferromagnetic", "values": {"effective moment of the f ion": 2.56}, "minus_measured": {"effective moment of the f ion": 0.16}, "vCPU_hours": 0.36, "longest_run": "Elk, PBEsol all-electron ground state with f electrons in the core (5 atoms): 32 s on 16 vCPUs (AMD EPYC)"}]}, "notes_on_the_results": {"notes": ["A measured effective moment comes from a fit, which the crystal field, mixed valence and the conduction electrons all shift from the free ion's."]}}